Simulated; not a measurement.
{"formula": "NdIr2", "space_group": "Fd-3m", "property": "formation and cohesive energy", "units": {"formation energy": "eV per atom", "cohesive energy": "eV per atom"}, "notes": ["A measured enthalpy of formation is usually for about 298 K, and from the elements in their standard states. It includes zero-point motion and the heat that the compound and its elements take up from 0 K, which a calculated formation energy leaves out.", "The measured volume is a single paper's, mostly at room temperature, and other papers' can differ from it by 1 or 2%.", "The starting structure is a measured one from the Crystallography Open Database, with 6 atoms in the primitive cell.", "Our PAW files hold the 4f electrons of Nd in the core, as those of a trivalent ion, so its 4f moments and levels are left out unless a method treats that shell by name.", "A method without structure_from relaxed the crystal itself. Its time sums all of its runs on this crystal, with any search of magnetic orders. A method with structure_from starts from that ground state, whose runs its time leaves out, and so does one with relaxed_again_from, which then relaxes the crystal by its own method. Runs on elements and free atoms, which many crystals share, are mostly left out too. Machines differ, so like runs' times can differ severalfold. K-points are counted before symmetry."], "measured": [{"quantity": "enthalpy of formation", "value": -0.701, "conditions": "give or take 0.016, by direct synthesis calorimetry, taken here to be of the form with space group Fd-3m", "source": "Guo and Kleppa, Metallurgical and Materials Transactions B, 1995"}, {"quantity": "cohesive energy", "value": 6.43, "conditions": "as an enthalpy, which we made from the first enthalpy of formation above and the elements' measured enthalpies of atomisation at 298 K", "source": "for the elements, Li, A Compendium of Geochemistry, 2000, Table I-2, mostly from the NBS tables of 1982", "remark": "Vibrations, and the free atoms' spin–orbit coupling, usually put such a value below the cohesive energy that is calculated without them, most of all with light or with heavy elements."}], "calculated": {"learned potentials": [{"method": "MACE-MPA-0 (a learned potential that was trained on PBE), at its own relaxed structure and not DFT's", "program": "UPET 0.3.1; MACE 0.3.16; ASE 3.30", "values": {"formation energy": -0.696}, "minus_measured": {"formation energy": 0.005}, "vCPU_hours": 0.13, "longest_run": "The learned potentials MACE-MPA-0, PET-MAD, PET-OMat and PET-OMATPES, relaxation in each (1 atom): 22 s on 4 vCPUs (AMD EPYC)", "time_is_shared_with": ["PET-OMat"]}, {"method": "PET-OMat (a learned potential that was trained on PBE), at its own relaxed structure and not DFT's", "program": "UPET 0.3.1; MACE 0.3.16; ASE 3.30", "values": {"formation energy": -0.703}, "minus_measured": {"formation energy": -0.002}, "vCPU_hours": 0.13, "longest_run": "The learned potentials MACE-MPA-0, PET-MAD, PET-OMat and PET-OMATPES, relaxation in each (1 atom): 22 s on 4 vCPUs (AMD EPYC)", "time_is_shared_with": ["MACE-MPA-0"]}], "the local density approximation": [{"method": "LDA", "program": "our DFT code", "notes": ["Its PAW files were made for PBE, and in tests two programs' LDA formation energies typically differed by 0.01 eV per atom, and by 0.02 in oxides."], "values": {"formation energy": -0.685}, "minus_measured": {"formation energy": 0.016}, "volume_above_measured_percent": -2.3, "vCPU_hours": 0.022, "longest_run": "Our DFT code, LDA relaxation (6 atoms, 7×7×7 k-mesh, 4 steps): 5 s on 4 vCPUs (AMD EPYC)"}], "GGAs": [{"method": "AM05", "program": "VASP 6.6.1", "values": {"formation energy": -0.646}, "minus_measured": {"formation energy": 0.055}, "volume_above_measured_percent": -1.1}, {"method": "BLYP", "program": "our DFT code", "values": {"formation energy": -0.793}, "minus_measured": {"formation energy": -0.092}, "volume_above_measured_percent": 8.8, "vCPU_hours": 0.027, "longest_run": "Our DFT code, BLYP relaxation (6 atoms, 7×7×7 k-mesh, 5 steps): 6 s on 4 vCPUs (AMD EPYC)"}, {"method": "PBE", "program": "VASP 6.6.1", "values": {"formation energy": -0.698}, "minus_measured": {"formation energy": 0.003}, "volume_above_measured_percent": 3.3}, {"method": "PBE", "program": "our DFT code", "values": {"formation energy": -0.683}, "minus_measured": {"formation energy": 0.018}, "volume_above_measured_percent": 3.5, "vCPU_hours": 0.024, "longest_run": "Our DFT code, PBE relaxation (6 atoms, 7×7×7 k-mesh, 5 steps): 6 s on 4 vCPUs (AMD EPYC)"}, {"method": "PBEsol", "program": "our DFT code", "values": {"formation energy": -0.666}, "minus_measured": {"formation energy": 0.035}, "volume_above_measured_percent": -0.3, "vCPU_hours": 0.023, "longest_run": "Our DFT code, PBEsol relaxation (6 atoms, 7×7×7 k-mesh, 5 steps): 6 s on 4 vCPUs (AMD EPYC)"}, {"method": "PBEsol", "program": "VASP 6.6.1", "values": {"formation energy": -0.675}, "minus_measured": {"formation energy": 0.026}, "volume_above_measured_percent": -0.5}, {"method": "revPBE", "program": "our DFT code", "values": {"formation energy": -0.678}, "minus_measured": {"formation energy": 0.023}, "volume_above_measured_percent": 4.8, "vCPU_hours": 0.032, "longest_run": "Our DFT code, revPBE relaxation (6 atoms, 7×7×7 k-mesh, 5 steps): 7 s on 4 vCPUs (AMD EPYC)"}, {"method": "RPBE", "program": "our DFT code", "values": {"formation energy": -0.676}, "minus_measured": {"formation energy": 0.025}, "volume_above_measured_percent": 5.3, "vCPU_hours": 0.027, "longest_run": "Our DFT code, RPBE relaxation (6 atoms, 7×7×7 k-mesh, 6 steps): 7 s on 4 vCPUs (AMD EPYC)"}], "GGAs with dispersion forces": [{"method": "BEEF-vdW", "program": "VASP 6.6.1", "values": {"formation energy": -0.715}, "minus_measured": {"formation energy": -0.014}, "volume_above_measured_percent": 4.5}, {"method": "optB86b-vdW", "program": "VASP 6.6.1", "values": {"formation energy": -0.718}, "minus_measured": {"formation energy": -0.017}, "volume_above_measured_percent": 1.5}, {"method": "optB88-vdW", "program": "VASP 6.6.1", "values": {"formation energy": -0.771}, "minus_measured": {"formation energy": -0.07}, "volume_above_measured_percent": 3.5}, {"method": "PBE+D3", "program": "our DFT code", "values": {"formation energy": -0.676}, "minus_measured": {"formation energy": 0.025}, "volume_above_measured_percent": 0.6, "vCPU_hours": 0.024, "longest_run": "Our DFT code, PBE+D3 relaxation (6 atoms, 7×7×7 k-mesh, 5 steps): 6 s on 4 vCPUs (AMD EPYC)"}, {"method": "rev-vdW-DF2", "program": "VASP 6.6.1", "values": {"formation energy": -0.718}, "minus_measured": {"formation energy": -0.017}, "volume_above_measured_percent": 1.7}, {"method": "revPBE+D3", "program": "our DFT code", "values": {"formation energy": -0.646}, "minus_measured": {"formation energy": 0.055}, "volume_above_measured_percent": -0.5, "vCPU_hours": 0.028, "longest_run": "Our DFT code, revPBE+D3 relaxation (6 atoms, 7×7×7 k-mesh, 5 steps): 6 s on 4 vCPUs (AMD EPYC)"}, {"method": "rVV10", "program": "VASP 6.6.1", "values": {"formation energy": -0.709}, "minus_measured": {"formation energy": -0.008}, "volume_above_measured_percent": 6.7}, {"method": "vdW-DF-cx", "program": "VASP 6.6.1", "values": {"formation energy": -0.701}, "minus_measured": {"formation energy": 0.0}, "volume_above_measured_percent": 0.1}, {"method": "vdW-DF2", "program": "VASP 6.6.1", "values": {"formation energy": -0.815}, "minus_measured": {"formation energy": -0.114}, "volume_above_measured_percent": 12.5}, {"method": "vdW-DF3-opt2", "program": "VASP 6.6.1", "values": {"formation energy": -0.72}, "minus_measured": {"formation energy": -0.019}, "volume_above_measured_percent": 1.4}, {"method": "BEEF-vdW, with its ensemble's spread", "program": "VASP 6.6.1", "relaxed_again_from": "r²SCAN", "uncertainty_of_the_calculation": {"formation energy": 0.12}, "values": {"formation energy": -0.715}, "minus_measured": {"formation energy": -0.014}}], "meta-GGAs": [{"method": "LAK", "program": "VASP 6.6.1", "values": {"formation energy": -0.791}, "minus_measured": {"formation energy": -0.09}, "volume_above_measured_percent": 5.1}, {"method": "MS2", "program": "VASP 6.6.1", "values": {"formation energy": -0.664}, "minus_measured": {"formation energy": 0.037}, "volume_above_measured_percent": -1.0}, {"method": "revTPSS", "program": "VASP 6.6.1", "notes": ["In our tests this functional took one or more elements, which it isn't run on, to energies that seem too low by over 0.1 eV per atom. A compound could do the same."], "values": {"formation energy": -0.64}, "minus_measured": {"formation energy": 0.061}, "volume_above_measured_percent": -0.4}, {"method": "r²SCAN", "program": "our DFT code", "values": {"formation energy": -0.775}, "minus_measured": {"formation energy": -0.074}, "volume_above_measured_percent": 1.7}, {"method": "r²SCAN", "program": "VASP 6.6.1", "values": {"formation energy": -0.782}, "minus_measured": {"formation energy": -0.081}, "volume_above_measured_percent": 1.6}, {"method": "r²SCAN+D3", "program": "our DFT code", "values": {"formation energy": -0.773}, "minus_measured": {"formation energy": -0.072}, "volume_above_measured_percent": 0.4, "vCPU_hours": 0.038, "longest_run": "Our DFT code, r²SCAN+D3 single point with band energies (6 atoms, 432 k-points, bands at 72 k-points): 6 s on 4 vCPUs (AMD EPYC)"}, {"method": "r²SCAN+D4", "program": "our DFT code", "values": {"formation energy": -0.77}, "minus_measured": {"formation energy": -0.069}, "volume_above_measured_percent": 0.8, "vCPU_hours": 0.047, "longest_run": "Our DFT code, r²SCAN+D4 single point (6 atoms, 9×9×9 k-mesh): 9 s on 4 vCPUs (AMD EPYC)"}, {"method": "r²SCAN+rVV10", "program": "our DFT code", "values": {"formation energy": -0.765}, "minus_measured": {"formation energy": -0.064}, "volume_above_measured_percent": 0.6}, {"method": "r²SCAN-L", "program": "VASP 6.6.1", "notes": ["In our tests this functional took one or more elements, which it isn't run on, to energies that seem too low by over 0.1 eV per atom. A compound could do the same."], "values": {"formation energy": -0.774}, "minus_measured": {"formation energy": -0.073}, "volume_above_measured_percent": 3.5}, {"method": "SCAN", "program": "VASP 6.6.1", "values": {"formation energy": -0.836}, "minus_measured": {"formation energy": -0.135}, "volume_above_measured_percent": -0.7}, {"method": "r²SCAN+rVV10, corrected for spin–orbit coupling", "program": "our DFT code", "structure_from": "r²SCAN+rVV10", "spin_orbit_shift_from": {"formation energy": "r²SCAN+SOC in VASP"}, "values": {"formation energy": -0.784}, "minus_measured": {"formation energy": -0.083}}, {"method": "r²SCAN, corrected for spin–orbit coupling", "program": "our DFT code", "structure_from": "r²SCAN", "spin_orbit_shift_from": {"formation energy": "r²SCAN+SOC in VASP"}, "values": {"formation energy": -0.795}, "minus_measured": {"formation energy": -0.094}}], "hybrid functionals": [{"method": "B3LYP", "program": "our DFT code", "values": {"formation energy": -0.896}, "minus_measured": {"formation energy": -0.195}, "volume_above_measured_percent": 5.4, "vCPU_hours": 0.96, "longest_run": "Our DFT code, B3LYP relaxation (6 atoms, 5×5×5 k-mesh, 5 steps): 93 s on 16 vCPUs (AMD EPYC)"}, {"method": "HSE06", "program": "our DFT code", "values": {"formation energy": -0.777}, "minus_measured": {"formation energy": -0.076}, "volume_above_measured_percent": 0.6}, {"method": "HSE06+D3", "program": "our DFT code", "values": {"formation energy": -0.805}, "minus_measured": {"formation energy": -0.104}, "volume_above_measured_percent": -3.3, "vCPU_hours": 0.72, "longest_run": "Our DFT code, HSE06+D3 relaxation (6 atoms, 5×5×5 k-mesh, 5 steps): 66 s on 16 vCPUs (AMD EPYC)"}, {"method": "HSEsol", "program": "our DFT code", "values": {"formation energy": -0.773}, "minus_measured": {"formation energy": -0.072}, "volume_above_measured_percent": -1.7, "vCPU_hours": 0.8, "longest_run": "Our DFT code, HSEsol relaxation (6 atoms, 5×5×5 k-mesh, 5 steps): 71 s on 16 vCPUs (AMD EPYC)"}, {"method": "PBE0", "program": "our DFT code", "values": {"formation energy": -0.803}, "minus_measured": {"formation energy": -0.102}, "volume_above_measured_percent": 0.8, "vCPU_hours": 1.0, "longest_run": "Our DFT code, PBE0 single point (6 atoms, 5×5×5 k-mesh, spin-polarised): 72 s on 16 vCPUs (AMD EPYC)"}, {"method": "r²SCAN0", "program": "our DFT code", "values": {"formation energy": -0.884}, "minus_measured": {"formation energy": -0.183}, "volume_above_measured_percent": -0.1, "vCPU_hours": 0.93, "longest_run": "Our DFT code, r²SCAN0 relaxation (6 atoms, 5×5×5 k-mesh, 5 steps): 69 s on 16 vCPUs (AMD EPYC)"}, {"method": "r²SCANh", "program": "our DFT code", "values": {"formation energy": -0.82}, "minus_measured": {"formation energy": -0.119}, "volume_above_measured_percent": 1.0, "vCPU_hours": 1.1, "longest_run": "Our DFT code, r²SCANh relaxation (6 atoms, 5×5×5 k-mesh, 4 steps): 85 s on 16 vCPUs (AMD EPYC)"}, {"method": "HSE06, corrected for spin–orbit coupling", "program": "our DFT code", "structure_from": "HSE06", "spin_orbit_shift_from": {"formation energy": "r²SCAN+SOC in VASP"}, "values": {"formation energy": -0.796}, "minus_measured": {"formation energy": -0.095}}], "the RPA": [{"method": "RPA", "program": "VASP 6.6.1", "structure_from": "r²SCAN", "uncertainty_of_the_calculation": {"formation energy": 0.14}, "notes": ["The RPA's orbitals, r²SCAN's and not PBEsol's, were chosen here partly because they matched measured energies and volumes slightly better, in tests that may have included this crystal."], "values": {"formation energy": -0.74}, "minus_measured": {"formation energy": -0.04}, "notes_on_the_results": {"notes": ["Pr to Sm are taken as trivalent, with the 4f shell frozen, and the error has a rough allowance for their atomic datasets. In our tests the RPA missed six of their compounds' measured formation enthalpies by 0.04 to 0.22 eV per atom, and r²SCAN by 0.05 to 0.14, and the two bound PrO₂, in which Pr isn't trivalent, 0.7 and 0.5 too weakly."]}}]}, "without_a_value": [{"methods": ["HSE06 in VASP"], "why": "Our set-up doesn't run it."}, {"methods": ["r²SCAN in ABINIT"], "why": "Our set-up doesn't run it."}, {"methods": ["OFR2 in VASP"], "why": "Our set-up doesn't run it."}, {"methods": ["AFQMC on cohesion, on r²SCAN in our DFT code"], "why": "Our set-up doesn't run it: AFQMC isn't set up for Nd, for want of an atomic dataset with which its Hartree–Fock and RPA parts are known to be sound."}, {"methods": ["diffusion Monte Carlo on cohesion, on r²SCAN in our DFT code"], "why": "Our set-up doesn't run it: This tool has no energy for a free atom of Nd."}]}